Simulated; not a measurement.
{"formula": "Cu", "space_group": "Fm-3m", "property": "Sommerfeld coefficient", "units": {"Sommerfeld coefficient": "mJ/(mol K²)"}, "notes": ["A measured coefficient includes the enhancement of the electrons' mass by phonons and by spin fluctuations.", "The measured volume is a single paper's, mostly at room temperature, and other papers' can differ from it by 1 or 2%.", "A value from a ground state's bands leaves out spin–orbit coupling.", "The starting structure is a measured one from the Crystallography Open Database, with 1 atom in the primitive cell.", "A method without structure_from relaxed the crystal itself. Its time sums all of its runs on this crystal, with any search of magnetic orders. A method with structure_from starts from that ground state, whose runs its time leaves out, and so does one with relaxed_again_from, which then relaxes the crystal by its own method. Runs on elements and free atoms, which many crystals share, are mostly left out too. Machines differ, so like runs' times can differ severalfold. K-points are counted before symmetry."], "measured": [{"quantity": "Sommerfeld coefficient", "value": 0.694, "conditions": "by heat capacity, on a standard sample", "source": "Kudo et al., arXiv:1705.08054, 2017"}], "calculated": {"the local density approximation": [{"method": "LDA's bands alone, averaged over about 0.1 eV", "program": "our DFT code", "values": {"Sommerfeld coefficient": 0.677}, "minus_measured": {"Sommerfeld coefficient": -0.017}, "volume_above_measured_percent": -7.7, "vCPU_hours": 0.011, "longest_run": "Our DFT code, LDA relaxation (1 atom, 27×27×27 k-mesh, 4 steps): 4 s on 4 vCPUs (AMD EPYC)"}], "GGAs": [{"method": "AM05's bands alone, averaged over about 0.1 eV", "program": "VASP 6.6.1", "values": {"Sommerfeld coefficient": 0.711}, "minus_measured": {"Sommerfeld coefficient": 0.017}, "volume_above_measured_percent": -4.1}, {"method": "BLYP's bands alone, averaged over about 0.1 eV", "program": "our DFT code", "values": {"Sommerfeld coefficient": 0.722}, "minus_measured": {"Sommerfeld coefficient": 0.028}, "volume_above_measured_percent": 7.6, "vCPU_hours": 0.013, "longest_run": "Our DFT code, BLYP relaxation (1 atom, 20×20×20 k-mesh, 8 steps): 4 s on 4 vCPUs (AMD EPYC)"}, {"method": "PBE's bands alone, averaged over about 0.1 eV", "program": "our DFT code", "values": {"Sommerfeld coefficient": 0.724}, "minus_measured": {"Sommerfeld coefficient": 0.03}, "volume_above_measured_percent": 1.4, "vCPU_hours": 0.012, "longest_run": "Our DFT code, PBE relaxation (1 atom, 26×26×26 k-mesh, 4 steps): 4 s on 4 vCPUs (AMD EPYC)"}, {"method": "PBEsol's bands alone, averaged over about 0.1 eV", "program": "our DFT code", "values": {"Sommerfeld coefficient": 0.702}, "minus_measured": {"Sommerfeld coefficient": 0.008}, "volume_above_measured_percent": -4.1, "vCPU_hours": 0.011, "longest_run": "Our DFT code, PBEsol relaxation (1 atom, 26×26×26 k-mesh, 4 steps): 4 s on 4 vCPUs (AMD EPYC)"}, {"method": "revPBE's bands alone, averaged over about 0.1 eV", "program": "our DFT code", "values": {"Sommerfeld coefficient": 0.734}, "minus_measured": {"Sommerfeld coefficient": 0.04}, "volume_above_measured_percent": 4.0, "vCPU_hours": 0.013, "longest_run": "Our DFT code, revPBE relaxation (1 atom, 26×26×26 k-mesh, 4 steps): 5 s on 4 vCPUs (AMD EPYC)"}, {"method": "RPBE's bands alone, averaged over about 0.1 eV", "program": "our DFT code", "values": {"Sommerfeld coefficient": 0.738}, "minus_measured": {"Sommerfeld coefficient": 0.044}, "volume_above_measured_percent": 5.0, "vCPU_hours": 0.014, "longest_run": "Our DFT code, RPBE relaxation (1 atom, 20×20×20 k-mesh, 8 steps): 4 s on 4 vCPUs (AMD EPYC)"}], "GGAs with dispersion forces": [{"method": "BEEF-vdW's bands alone, averaged over about 0.1 eV", "program": "VASP 6.6.1", "values": {"Sommerfeld coefficient": 0.705}, "minus_measured": {"Sommerfeld coefficient": 0.011}, "volume_above_measured_percent": 4.8}, {"method": "optB86b-vdW's bands alone, averaged over about 0.1 eV", "program": "VASP 6.6.1", "values": {"Sommerfeld coefficient": 0.71}, "minus_measured": {"Sommerfeld coefficient": 0.016}, "volume_above_measured_percent": -1.0}, {"method": "optB88-vdW's bands alone, averaged over about 0.1 eV", "program": "VASP 6.6.1", "values": {"Sommerfeld coefficient": 0.693}, "minus_measured": {"Sommerfeld coefficient": -0.001}, "volume_above_measured_percent": 1.3}, {"method": "PBE+D3's bands alone, averaged over about 0.1 eV", "program": "our DFT code", "values": {"Sommerfeld coefficient": 0.698}, "minus_measured": {"Sommerfeld coefficient": 0.004}, "volume_above_measured_percent": -4.1, "vCPU_hours": 0.013, "longest_run": "Our DFT code, PBE+D3 relaxation (1 atom, 26×26×26 k-mesh, 4 steps): 4 s on 4 vCPUs (AMD EPYC)"}, {"method": "rev-vdW-DF2's bands alone, averaged over about 0.1 eV", "program": "VASP 6.6.1", "values": {"Sommerfeld coefficient": 0.71}, "minus_measured": {"Sommerfeld coefficient": 0.016}, "volume_above_measured_percent": -0.4}, {"method": "revPBE+D3's bands alone, averaged over about 0.1 eV", "program": "our DFT code", "values": {"Sommerfeld coefficient": 0.684}, "minus_measured": {"Sommerfeld coefficient": -0.01}, "volume_above_measured_percent": -6.8, "vCPU_hours": 0.013, "longest_run": "Our DFT code, revPBE+D3 relaxation (1 atom, 26×26×26 k-mesh, 4 steps): 4 s on 4 vCPUs (AMD EPYC)"}, {"method": "rVV10's bands alone, averaged over about 0.1 eV", "program": "VASP 6.6.1", "values": {"Sommerfeld coefficient": 0.715}, "minus_measured": {"Sommerfeld coefficient": 0.021}, "volume_above_measured_percent": 2.9}, {"method": "vdW-DF-cx's bands alone, averaged over about 0.1 eV", "program": "VASP 6.6.1", "values": {"Sommerfeld coefficient": 0.709}, "minus_measured": {"Sommerfeld coefficient": 0.015}, "volume_above_measured_percent": -2.7}, {"method": "vdW-DF2's bands alone, averaged over about 0.1 eV", "program": "VASP 6.6.1", "values": {"Sommerfeld coefficient": 0.727}, "minus_measured": {"Sommerfeld coefficient": 0.033}, "volume_above_measured_percent": 12.2}, {"method": "vdW-DF3-opt2's bands alone, averaged over about 0.1 eV", "program": "VASP 6.6.1", "values": {"Sommerfeld coefficient": 0.708}, "minus_measured": {"Sommerfeld coefficient": 0.014}, "volume_above_measured_percent": -0.9}], "meta-GGAs": [{"method": "LAK's bands alone, averaged over about 0.1 eV", "program": "VASP 6.6.1", "values": {"Sommerfeld coefficient": 0.685}, "minus_measured": {"Sommerfeld coefficient": -0.009}, "volume_above_measured_percent": 3.6}, {"method": "MS2's bands alone, averaged over about 0.1 eV", "program": "VASP 6.6.1", "values": {"Sommerfeld coefficient": 0.713}, "minus_measured": {"Sommerfeld coefficient": 0.019}, "volume_above_measured_percent": -4.3}, {"method": "OFR2's bands alone, averaged over about 0.1 eV", "program": "VASP 6.6.1", "values": {"Sommerfeld coefficient": 0.705}, "minus_measured": {"Sommerfeld coefficient": 0.011}, "volume_above_measured_percent": -4.6}, {"method": "revTPSS's bands alone, averaged over about 0.1 eV", "program": "VASP 6.6.1", "values": {"Sommerfeld coefficient": 0.713}, "minus_measured": {"Sommerfeld coefficient": 0.019}, "volume_above_measured_percent": -4.6}, {"method": "r²SCAN's bands alone, averaged over about 0.1 eV", "program": "our DFT code", "values": {"Sommerfeld coefficient": 0.671}, "minus_measured": {"Sommerfeld coefficient": -0.023}, "volume_above_measured_percent": -3.0, "vCPU_hours": 0.017, "longest_run": "Our DFT code, r²SCAN relaxation (1 atom, 20×20×20 k-mesh, 4 steps): 4 s on 4 vCPUs (Intel Xeon)"}, {"method": "r²SCAN's bands alone, averaged over about 0.1 eV", "program": "VASP 6.6.1", "values": {"Sommerfeld coefficient": 0.679}, "minus_measured": {"Sommerfeld coefficient": -0.015}, "volume_above_measured_percent": -3.3}, {"method": "r²SCAN+D3's bands alone, averaged over about 0.1 eV", "program": "our DFT code", "values": {"Sommerfeld coefficient": 0.66}, "minus_measured": {"Sommerfeld coefficient": -0.034}, "volume_above_measured_percent": -5.3, "vCPU_hours": 0.017, "longest_run": "Our DFT code, r²SCAN+D3 relaxation (1 atom, 20×20×20 k-mesh, 5 steps): 4 s on 4 vCPUs (AMD EPYC)"}, {"method": "r²SCAN+D4's bands alone, averaged over about 0.1 eV", "program": "our DFT code", "values": {"Sommerfeld coefficient": 0.665}, "minus_measured": {"Sommerfeld coefficient": -0.029}, "volume_above_measured_percent": -4.3, "vCPU_hours": 0.018, "longest_run": "Our DFT code, r²SCAN+D4 relaxation (1 atom, 20×20×20 k-mesh, 5 steps): 5 s on 4 vCPUs (AMD EPYC)"}, {"method": "r²SCAN+rVV10's bands alone, averaged over about 0.1 eV", "program": "our DFT code", "values": {"Sommerfeld coefficient": 0.668}, "minus_measured": {"Sommerfeld coefficient": -0.026}, "volume_above_measured_percent": -4.3, "vCPU_hours": 0.02, "longest_run": "Our DFT code, r²SCAN+rVV10 relaxation (1 atom, 26×26×26 k-mesh, 4 steps): 6 s on 4 vCPUs (AMD EPYC)"}, {"method": "SCAN's bands alone, averaged over about 0.1 eV", "program": "VASP 6.6.1", "values": {"Sommerfeld coefficient": 0.684}, "minus_measured": {"Sommerfeld coefficient": -0.01}, "volume_above_measured_percent": -4.0}]}}